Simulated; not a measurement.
{"formula": "SnSe", "space_group": "Pnma", "property": "permittivity and refractive index", "units": {}, "notes": ["The starting structure is a calculated one from the Materials Project, with 8 atoms in the primitive cell.", "A method without structure_from relaxed the crystal itself. Its time sums all of its runs on this crystal, with any search of magnetic orders. A method with structure_from starts from that ground state, whose runs its time leaves out, and so does one with relaxed_again_from, which then relaxes the crystal by its own method. Runs on elements and free atoms, which many crystals share, are mostly left out too. Machines differ, so like runs' times can differ severalfold. K-points are counted before symmetry."], "notes_on_several_methods": [{"methods": ["B3LYP", "HSE06", "PBE0", "r²SCAN0", "r²SCANh"], "note": "The force constants come from a coarser k-mesh than usual, and are corrected by the change that r²SCAN shows between the two."}], "caution": "Some of these results are doubtful; see the notes after them.", "measured": [{"quantity": "electronic permittivity along b", "value": 18, "conditions": "give or take 1, along b, at 295 K, by far-infrared reflectance, on a single crystal", "source": "Efthimiopoulos et al., Physical Chemistry Chemical Physics, 2019", "remark": "In this crystal's measurements, b should be the shortest and a the longest. They haven't been renamed to suit the calculated cell, which may name its axes otherwise, as may the papers."}, {"quantity": "electronic permittivity along c", "value": 16, "conditions": "give or take 2, along c, at room temperature, by far-infrared reflectance, on a single crystal", "source": "Efthimiopoulos et al., Physical Chemistry Chemical Physics, 2019", "remark": "In this crystal's measurements, b should be the shortest and a the longest. They haven't been renamed to suit the calculated cell, which may name its axes otherwise, as may the papers."}], "calculated": {"the local density approximation": [{"method": "LDA", "program": "our DFT code", "structure_from": "LDA", "calculation": "the dielectric response", "caution": "Some of these results are doubtful; see the notes after them.", "values": {"electronic permittivity along b": 30.3, "electronic permittivity along c": 25.5}, "minus_measured": {"electronic permittivity along b": 12.3, "electronic permittivity along c": 9.5}, "vCPU_hours": 1.3, "longest_run": "Our DFT code, LDA DFPT Γ-point phonons, permittivity and Born charges with their ground state (8 atoms, 196 k-points, 2,880-point k-mesh for the field's response in a reduced basis): 4.8 min on 16 vCPUs (Intel Xeon)", "notes_on_the_results": {"notes": ["In LDA, whose gaps are usually too narrow, the least direct gap is only 0.40 eV, so the index and the figures that follow from it may be too large."]}}], "GGAs": [{"method": "BLYP", "program": "our DFT code", "structure_from": "BLYP", "calculation": "the dielectric response", "caution": "Some of these results are doubtful; see the notes after them.", "values": {"electronic permittivity along b": 10.1, "electronic permittivity along c": 9.5}, "minus_measured": {"electronic permittivity along b": -7.9, "electronic permittivity along c": -6.5}, "vCPU_hours": 0.69, "longest_run": "Our DFT code, BLYP DFPT Γ-point phonons, permittivity and Born charges with their ground state (8 atoms, 80 k-points, 400-point k-mesh for the field's response in a reduced basis): 2.6 min on 16 vCPUs (Intel Xeon)", "notes_on_the_results": {"notes": ["Its relaxation moved far from the starting structure, so its bonding may differ from the real crystal's.", "In BLYP, whose gaps are usually too narrow, the least direct gap is only 1.30 eV, so the index and the figures that follow from it may be too large.", "The lowest frequency is too near zero to tell whether the crystal would distort, since for such a vibration a real one under 20 cm⁻¹ can't be told from an imaginary one.", "Its layers, chains or molecules are all but unbound in this functional, so its volume probably depends on where the relaxation stopped."]}}, {"method": "PBE", "program": "our DFT code", "structure_from": "PBE", "calculation": "the dielectric response", "caution": "Some of these results are doubtful; see the notes after them.", "values": {"electronic permittivity along b": 19.0, "electronic permittivity along c": 17.2}, "minus_measured": {"electronic permittivity along b": 1.0, "electronic permittivity along c": 1.2}, "vCPU_hours": 0.92, "longest_run": "Our DFT code, PBE DFPT Γ-point phonons, permittivity and Born charges with their ground state (8 atoms, 100 k-points, 1,152-point k-mesh for the field's response in a reduced basis): 3.5 min on 16 vCPUs (Intel Xeon)", "notes_on_the_results": {"notes": ["In PBE, whose gaps are usually too narrow, the least direct gap is only 0.88 eV, so the index and the figures that follow from it may be too large."]}}, {"method": "PBEsol", "program": "our DFT code", "structure_from": "PBEsol", "calculation": "the dielectric response", "caution": "Some of these results are doubtful; see the notes after them.", "values": {"electronic permittivity along b": 28.3, "electronic permittivity along c": 24.1}, "minus_measured": {"electronic permittivity along b": 10.3, "electronic permittivity along c": 8.1}, "vCPU_hours": 1.3, "longest_run": "Our DFT code, PBEsol DFPT Γ-point phonons, permittivity and Born charges with their ground state (8 atoms, 196 k-points, 2,880-point k-mesh for the field's response in a reduced basis): 4.7 min on 16 vCPUs (Intel Xeon)", "notes_on_the_results": {"notes": ["In PBEsol, whose gaps are usually too narrow, the least direct gap is only 0.45 eV, so the index and the figures that follow from it may be too large."]}}, {"method": "revPBE", "program": "our DFT code", "structure_from": "revPBE", "calculation": "the dielectric response", "caution": "Some of these results are doubtful; see the notes after them.", "values": {"electronic permittivity along b": 15.2, "electronic permittivity along c": 14.1}, "minus_measured": {"electronic permittivity along b": -2.8, "electronic permittivity along c": -1.9}, "vCPU_hours": 0.52, "longest_run": "Our DFT code, revPBE DFPT Γ-point phonons, permittivity and Born charges with their ground state (8 atoms, 100 k-points, 1,008-point k-mesh for the field's response in a reduced basis): 1.9 min on 16 vCPUs (Intel Xeon)", "notes_on_the_results": {"notes": ["In revPBE, whose gaps are usually too narrow, the least direct gap is only 1.10 eV, so the index and the figures that follow from it may be too large."]}}, {"method": "RPBE", "program": "our DFT code", "structure_from": "RPBE", "calculation": "the dielectric response", "caution": "Some of these results are doubtful; see the notes after them.", "values": {"electronic permittivity along b": 13.4, "electronic permittivity along c": 12.6}, "minus_measured": {"electronic permittivity along b": -4.6, "electronic permittivity along c": -3.4}, "vCPU_hours": 0.6, "longest_run": "Our DFT code, RPBE DFPT Γ-point phonons, permittivity and Born charges with their ground state (8 atoms, 100 k-points, 1,008-point k-mesh for the field's response in a reduced basis): 2.3 min on 16 vCPUs (Intel Xeon)", "notes_on_the_results": {"notes": ["In RPBE, whose gaps are usually too narrow, the least direct gap is only 1.21 eV, so the index and the figures that follow from it may be too large.", "The lowest frequency is too near zero to tell whether the crystal would distort, since for such a vibration a real one under 20 cm⁻¹ can't be told from an imaginary one."]}}], "GGAs with dispersion forces": [{"method": "PBE+D3", "program": "our DFT code", "structure_from": "PBE+D3", "calculation": "the dielectric response", "caution": "Some of these results are doubtful; see the notes after them.", "values": {"electronic permittivity along b": 25.9, "electronic permittivity along c": 22.4}, "minus_measured": {"electronic permittivity along b": 7.9, "electronic permittivity along c": 6.4}, "vCPU_hours": 2.5, "longest_run": "Our DFT code, PBE+D3 DFPT Γ-point phonons, permittivity and Born charges with their ground state (8 atoms, 196 k-points, 2,880-point k-mesh for the field's response in a reduced basis): 9.5 min on 16 vCPUs (Intel Xeon)", "notes_on_the_results": {"notes": ["In PBE+D3, whose gaps are usually too narrow, the least direct gap is only 0.53 eV, so the index and the figures that follow from it may be too large."]}}, {"method": "revPBE+D3", "program": "our DFT code", "structure_from": "revPBE+D3", "calculation": "the dielectric response", "caution": "Some of these results are doubtful; see the notes after them.", "values": {"electronic permittivity along b": 29.2, "electronic permittivity along c": 24.4}, "minus_measured": {"electronic permittivity along b": 11.2, "electronic permittivity along c": 8.4}, "vCPU_hours": 1.7, "longest_run": "Our DFT code, revPBE+D3 DFPT Γ-point phonons, permittivity and Born charges with their ground state (8 atoms, 196 k-points, 2,880-point k-mesh for the field's response in a reduced basis): 6.2 min on 16 vCPUs (Intel Xeon)", "notes_on_the_results": {"notes": ["In revPBE+D3, whose gaps are usually too narrow, the least direct gap is only 0.42 eV, so the index and the figures that follow from it may be too large."]}}], "meta-GGAs": [{"method": "r²SCAN", "program": "our DFT code", "structure_from": "r²SCAN+rVV10", "calculation": "the dielectric response", "caution": "Some of these results are doubtful; see the notes after them.", "values": {"electronic permittivity along b": 16.3, "electronic permittivity along c": 14.3}, "minus_measured": {"electronic permittivity along b": -1.7, "electronic permittivity along c": -1.7}, "vCPU_hours": 1.9, "longest_run": "Our DFT code, r²SCAN+rVV10 finite-difference Γ-point phonons with their ground state (8 atoms, 100 k-points): 4.2 min on 16 vCPUs (Intel Xeon)", "notes_on_the_results": {"notes": ["In r²SCAN, whose gaps are usually too narrow, the least direct gap is only 1.13 eV, so the index and the figures that follow from it may be too large."]}}, {"method": "r²SCAN", "program": "our DFT code", "structure_from": "r²SCAN", "calculation": "the dielectric response", "caution": "Some of these results are doubtful; see the notes after them.", "values": {"electronic permittivity along b": 14.0, "electronic permittivity along c": 12.6}, "minus_measured": {"electronic permittivity along b": -4.0, "electronic permittivity along c": -3.4}, "vCPU_hours": 3.3, "longest_run": "Our DFT code, r²SCAN DFPT Γ-point phonons, permittivity and Born charges with their ground state (8 atoms, 100 k-points, 1,008-point k-mesh for the field's response in a reduced basis): 12 min on 16 vCPUs (Intel Xeon)", "notes_on_the_results": {"notes": ["In r²SCAN, whose gaps are usually too narrow, the least direct gap is only 1.35 eV, so the index and the figures that follow from it may be too large."]}}, {"method": "r²SCAN", "program": "our DFT code", "structure_from": "r²SCAN+D4", "calculation": "the dielectric response", "caution": "Some of these results are doubtful; see the notes after them.", "values": {"electronic permittivity along b": 14.6, "electronic permittivity along c": 13.1}, "minus_measured": {"electronic permittivity along b": -3.4, "electronic permittivity along c": -2.9}, "vCPU_hours": 1.3, "longest_run": "Our DFT code, r²SCAN DFPT permittivity and Born charges with their ground state (8 atoms, 100 k-points, 1,008-point k-mesh for the field's response in a reduced basis): 3.2 min on 16 vCPUs (Intel Xeon)", "notes_on_the_results": {"notes": ["In r²SCAN, whose gaps are usually too narrow, the least direct gap is only 1.30 eV, so the index and the figures that follow from it may be too large."]}}, {"method": "r²SCAN+D3", "program": "our DFT code", "structure_from": "r²SCAN+D3", "calculation": "the dielectric response", "caution": "Some of these results are doubtful; see the notes after them.", "values": {"electronic permittivity along b": 15.9, "electronic permittivity along c": 14.0}, "minus_measured": {"electronic permittivity along b": -2.1, "electronic permittivity along c": -2.0}, "vCPU_hours": 1.2, "longest_run": "Our DFT code, r²SCAN+D3 DFPT Γ-point phonons, permittivity and Born charges with their ground state (8 atoms, 100 k-points, 1,008-point k-mesh for the field's response in a reduced basis): 4.6 min on 16 vCPUs (Intel Xeon)", "notes_on_the_results": {"notes": ["In r²SCAN+D3, whose gaps are usually too narrow, the least direct gap is only 1.18 eV, so the index and the figures that follow from it may be too large."]}}, {"method": "r²SCAN+rVV10", "program": "VASP 6.6.1", "structure_from": "r²SCAN+rVV10", "calculation": "the dielectric response", "notes": ["VASP calculated the response to a field from finite fields, and the vibrations at Γ from displacements in r²SCAN+rVV10, for the crystal as our DFT code relaxed it."], "values": {"electronic permittivity along b": 16.3, "electronic permittivity along c": 14.4}, "minus_measured": {"electronic permittivity along b": -1.7, "electronic permittivity along c": -1.6}}], "hybrid functionals": [{"method": "B3LYP", "program": "our DFT code", "structure_from": "B3LYP", "calculation": "the dielectric response", "caution": "Some of these results are doubtful; see the notes after them.", "values": {"electronic permittivity along b": 9.14, "electronic permittivity along c": 8.36}, "minus_measured": {"electronic permittivity along b": -8.86, "electronic permittivity along c": -7.64}, "vCPU_hours": 21, "longest_run": "Our DFT code, B3LYP DFPT permittivity and Born charges with their ground state (8 atoms, 72 k-points): 27 min on 32 vCPUs (Intel Xeon)", "notes_on_the_results": {"notes": ["The lowest frequency is too near zero to tell whether the crystal would distort, since for such a vibration a real one under 20 cm⁻¹ can't be told from an imaginary one."]}}, {"method": "HSE06", "program": "our DFT code", "structure_from": "HSE06", "calculation": "the dielectric response", "caution": "Some of these results are doubtful; see the notes after them.", "values": {"electronic permittivity along b": 14.5, "electronic permittivity along c": 12.9}, "minus_measured": {"electronic permittivity along b": -3.5, "electronic permittivity along c": -3.1}, "vCPU_hours": 28, "longest_run": "Our DFT code, HSE06 DFPT permittivity and Born charges with their ground state (8 atoms, 144 k-points): 36 min on 32 vCPUs (Intel Xeon)"}, {"method": "PBE0", "program": "our DFT code", "structure_from": "PBE0", "calculation": "the dielectric response", "caution": "Some of these results are doubtful; see the notes after them.", "values": {"electronic permittivity along b": 13.7, "electronic permittivity along c": 12.2}, "minus_measured": {"electronic permittivity along b": -4.3, "electronic permittivity along c": -3.8}, "vCPU_hours": 29, "longest_run": "Our DFT code, PBE0 DFPT permittivity and Born charges with their ground state (8 atoms, 144 k-points): 38 min on 32 vCPUs (Intel Xeon)"}, {"method": "r²SCAN+rVV10 with independent particles and HSE06's gap", "program": "our DFT code", "structure_from": "r²SCAN+rVV10", "calculation": "an absorption spectrum", "qualified_as": {"electronic permittivity": "a mean over directions"}, "values": {"electronic permittivity": 14.8}, "vCPU_hours": 1.1, "longest_run": "Our DFT code, HSE06 single point with band energies (8 atoms, 72 k-points, bands at 7 k-points): 3.2 min on 16 vCPUs (Intel Xeon)"}, {"method": "r²SCAN0", "program": "our DFT code", "structure_from": "r²SCAN0", "calculation": "the dielectric response", "caution": "Some of these results are doubtful; see the notes after them.", "values": {"electronic permittivity along b": 11.7, "electronic permittivity along c": 10.4}, "minus_measured": {"electronic permittivity along b": -6.3, "electronic permittivity along c": -5.6}, "vCPU_hours": 29, "longest_run": "Our DFT code, r²SCAN0 DFPT Γ-point phonons with their ground state (8 atoms, 30 k-points): 24 min on 16 vCPUs (Intel Xeon)"}, {"method": "r²SCANh", "program": "our DFT code", "structure_from": "r²SCANh", "calculation": "the dielectric response", "caution": "Some of these results are doubtful; see the notes after them.", "values": {"electronic permittivity along b": 12.8, "electronic permittivity along c": 11.5}, "minus_measured": {"electronic permittivity along b": -5.2, "electronic permittivity along c": -4.5}, "vCPU_hours": 21, "longest_run": "Our DFT code, r²SCANh DFPT permittivity and Born charges with their ground state (8 atoms, 144 k-points): 24 min on 32 vCPUs (Intel Xeon)"}]}, "without_a_value": [{"methods": ["the dielectric response, on HSE06+D3 in our DFT code"], "why": "It ran, and gave no value of this that we count. Its report says: This tool's values are printed only as calculated, and are too unsure to count as results. The response to a field didn't converge with the k-points of our usual mesh, and no finer one was run."}, {"methods": ["the dielectric response, on HSEsol in our DFT code"], "why": "It ran, and gave no value of this that we count. Its report says: This tool's values are printed only as calculated, and are too unsure to count as results. The response to a field didn't converge with the k-points of our usual mesh, and a run on a finer one gave no result. "}], "notes_on_the_results": {"notes_on_several_methods": [{"methods": ["LDA", "PBEsol", "PBE+D3", "revPBE+D3"], "note": "The k-mesh may be coarse for the vibrations. It wasn't refined further, since a small error in their forces would change the static permittivity by under 4%."}, {"methods": ["B3LYP", "HSE06", "PBE0", "r²SCAN0", "r²SCANh"], "note": "The field's k-mesh was a little too coarse. So the response is corrected by two thirds of the change that r²SCAN shows from that mesh to a converged one, since HSE06's electronic permittivity changed by about that share in our tests."}]}}